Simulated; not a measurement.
{"formula": "CaMn2O4", "space_group": "Pbcm", "property": "magnetic order and moments", "units": {}, "notes": ["A real order can be non-collinear, or repeat over a longer distance than any of the few arrangements that are calculated.", "A calculated order is given here only by its sort, so an antiferromagnetic one may have another pattern than the measured one.", "The measured volume is a single paper's, mostly at room temperature, and other papers' can differ from it by 1 or 2%.", "The starting structure is a measured one from the Crystallography Open Database, with 28 atoms in the primitive cell.", "The ground states with a U are in r²SCAN+U (U = 1.7 eV on Mn) and PBE+U (U = 3.9 eV on Mn).", "Each ground state has the lowest of a few collinear magnetic orders, which needn't be the real crystal's.", "A method without structure_from relaxed the crystal itself. Its time sums all of its runs on this crystal, with any search of magnetic orders. A method with structure_from starts from that ground state, whose runs its time leaves out, and so does one with relaxed_again_from, which then relaxes the crystal by its own method. Runs on elements and free atoms, which many crystals share, are mostly left out too. Machines differ, so like runs' times can differ severalfold. K-points are counted before symmetry."], "measured": [{"quantity": "magnetic order", "value": "antiferromagnetic", "source": "quoted by Hirai et al., arXiv:1211.1667, 2012"}], "calculated": {"the local density approximation": [{"method": "LDA, among collinear orders", "program": "our DFT code", "values": {"magnetic order": "antiferromagnetic"}, "volume_above_measured_percent": -6.7, "vCPU_hours": 6.3, "longest_run": "Our DFT code, LDA single point with band energies (56 atoms, 72 k-points, bands at 54 k-points, spin-polarised): 2.1 min on 16 vCPUs (Intel Xeon)"}], "GGAs": [{"method": "AM05, among collinear orders", "program": "VASP 6.6.1", "values": {"magnetic order": "antiferromagnetic"}, "volume_above_measured_percent": -1.1}, {"method": "BLYP, among collinear orders", "program": "our DFT code", "values": {"magnetic order": "antiferromagnetic"}, "volume_above_measured_percent": 9.8, "vCPU_hours": 5.0, "longest_run": "Our DFT code, BLYP single point with band energies (56 atoms, 60 k-points, bands at 54 k-points, spin-polarised): 97 s on 16 vCPUs (Intel Xeon)"}, {"method": "PBE, among collinear orders", "program": "our DFT code", "values": {"magnetic order": "antiferromagnetic"}, "volume_above_measured_percent": 3.9, "vCPU_hours": 5.4, "longest_run": "Our DFT code, PBE single point with band energies (56 atoms, 72 k-points, bands at 54 k-points, spin-polarised): 3.5 min on 16 vCPUs (Intel Xeon)"}, {"method": "PBEsol, among collinear orders", "program": "our DFT code", "values": {"magnetic order": "antiferromagnetic"}, "volume_above_measured_percent": -2.0, "vCPU_hours": 4.4, "longest_run": "Our DFT code, PBEsol single point with band energies (56 atoms, 72 k-points, bands at 54 k-points, spin-polarised): 1.8 min on 16 vCPUs (AMD EPYC)"}, {"method": "revPBE, among collinear orders", "program": "our DFT code", "values": {"magnetic order": "antiferromagnetic"}, "volume_above_measured_percent": 8.5, "vCPU_hours": 2.9, "longest_run": "Our DFT code, revPBE single point with band energies (56 atoms, 60 k-points, bands at 54 k-points, spin-polarised): 3.0 min on 16 vCPUs (AMD EPYC)"}, {"method": "RPBE, among collinear orders", "program": "our DFT code", "values": {"magnetic order": "antiferromagnetic"}, "volume_above_measured_percent": 10.4, "vCPU_hours": 2.3, "longest_run": "Our DFT code, RPBE single point with band energies (56 atoms, 60 k-points, bands at 54 k-points, spin-polarised): 2.1 min on 16 vCPUs (Intel Xeon)"}], "GGAs with dispersion forces": [{"method": "BEEF-vdW, among collinear orders", "program": "VASP 6.6.1", "values": {"magnetic order": "antiferromagnetic"}, "volume_above_measured_percent": 6.1}, {"method": "optB86b-vdW, among collinear orders", "program": "VASP 6.6.1", "values": {"magnetic order": "antiferromagnetic"}, "volume_above_measured_percent": -0.4}, {"method": "optB88-vdW, among collinear orders", "program": "VASP 6.6.1", "values": {"magnetic order": "antiferromagnetic"}, "volume_above_measured_percent": 0.9}, {"method": "PBE+D3, among collinear orders", "program": "our DFT code", "values": {"magnetic order": "antiferromagnetic"}, "volume_above_measured_percent": 0.6, "vCPU_hours": 4.4, "longest_run": "Our DFT code, PBE+D3 single point with band energies (56 atoms, 72 k-points, bands at 54 k-points, spin-polarised): 95 s on 16 vCPUs (Intel Xeon)"}, {"method": "rev-vdW-DF2, among collinear orders", "program": "VASP 6.6.1", "values": {"magnetic order": "antiferromagnetic"}, "volume_above_measured_percent": 0.0}, {"method": "revPBE+D3, among collinear orders", "program": "our DFT code", "values": {"magnetic order": "antiferromagnetic"}, "volume_above_measured_percent": 1.0, "vCPU_hours": 5.3, "longest_run": "Our DFT code, revPBE+D3 single point with band energies (56 atoms, 72 k-points, bands at 54 k-points, spin-polarised): 95 s on 16 vCPUs (Intel Xeon)"}, {"method": "rVV10, among collinear orders", "program": "VASP 6.6.1", "values": {"magnetic order": "antiferromagnetic"}, "volume_above_measured_percent": 3.3}, {"method": "vdW-DF-cx, among collinear orders", "program": "VASP 6.6.1", "values": {"magnetic order": "antiferromagnetic"}, "volume_above_measured_percent": -1.4}, {"method": "vdW-DF2, among collinear orders", "program": "VASP 6.6.1", "values": {"magnetic order": "antiferromagnetic"}, "volume_above_measured_percent": 9.0}, {"method": "vdW-DF3-opt2, among collinear orders", "program": "VASP 6.6.1", "values": {"magnetic order": "antiferromagnetic"}, "volume_above_measured_percent": -0.7}], "meta-GGAs": [{"method": "LAK, among collinear orders", "program": "VASP 6.6.1", "values": {"magnetic order": "antiferromagnetic"}, "volume_above_measured_percent": 3.6}, {"method": "MS2, among collinear orders", "program": "VASP 6.6.1", "values": {"magnetic order": "antiferromagnetic"}, "volume_above_measured_percent": 0.1}, {"method": "revTPSS, among collinear orders", "program": "VASP 6.6.1", "values": {"magnetic order": "antiferromagnetic"}, "volume_above_measured_percent": 0.0}, {"method": "r²SCAN+D3, among collinear orders", "program": "our DFT code", "values": {"magnetic order": "antiferromagnetic"}, "volume_above_measured_percent": -1.0, "vCPU_hours": 4.4, "longest_run": "Our DFT code, r²SCAN+D3 single point with band energies (56 atoms, 72 k-points, bands at 54 k-points, spin-polarised): 3.4 min on 16 vCPUs (Intel Xeon)"}, {"method": "r²SCAN+D4, among collinear orders", "program": "our DFT code", "values": {"magnetic order": "antiferromagnetic"}, "volume_above_measured_percent": -0.7, "vCPU_hours": 4.6, "longest_run": "Our DFT code, r²SCAN+D4 single point with band energies (56 atoms, 72 k-points, bands at 54 k-points, spin-polarised): 2.4 min on 16 vCPUs (Intel Xeon)"}, {"method": "r²SCAN+rVV10, among collinear orders", "program": "our DFT code", "values": {"magnetic order": "antiferromagnetic"}, "volume_above_measured_percent": -1.2, "vCPU_hours": 4.5, "longest_run": "Our DFT code, r²SCAN+rVV10 single point with band energies (56 atoms, 72 k-points, bands at 54 k-points, spin-polarised): 96 s on 16 vCPUs (Intel Xeon)"}, {"method": "r²SCAN, among collinear orders", "program": "our DFT code", "values": {"magnetic order": "antiferromagnetic"}, "volume_above_measured_percent": 0.1, "vCPU_hours": 2.6, "longest_run": "Our DFT code, r²SCAN relaxation (56 atoms, 16 k-points, spin-polarised, 6 steps): 4.8 min on 4 vCPUs (Intel Xeon Platinum 8375C)"}, {"method": "r²SCAN, among collinear orders", "program": "VASP 6.6.1", "values": {"magnetic order": "antiferromagnetic"}, "volume_above_measured_percent": 0.3}, {"method": "SCAN, among collinear orders", "program": "VASP 6.6.1", "values": {"magnetic order": "antiferromagnetic"}, "volume_above_measured_percent": -0.6}], "functionals with a Hubbard U": [{"method": "PBE+U, among collinear orders", "program": "our DFT code", "values": {"magnetic order": "antiferromagnetic"}, "volume_above_measured_percent": 5.6, "vCPU_hours": 2.7, "longest_run": "Our DFT code, PBE+U single point with band energies (56 atoms, 60 k-points, bands at 54 k-points, spin-polarised): 2.1 min on 16 vCPUs (AMD EPYC)"}, {"method": "r²SCAN+U, among collinear orders", "program": "our DFT code", "values": {"magnetic order": "antiferromagnetic"}, "volume_above_measured_percent": 0.9, "vCPU_hours": 2.8, "H100_GPU_hours": 0.0015, "longest_run": "Our DFT code, r²SCAN+U single point (28 atoms, 24 k-points, spin-polarised, light settings): 2.0 min on 4 vCPUs (AMD EPYC 7R43)"}], "hybrid functionals": [{"method": "B3LYP, among a few collinear orders from r²SCAN's search", "program": "our DFT code", "values": {"magnetic order": "antiferromagnetic"}, "volume_above_measured_percent": 4.3, "vCPU_hours": 13, "longest_run": "Our DFT code, B3LYP single point (56 atoms, 12 k-points, spin-polarised): 7.9 min on 32 vCPUs (AMD EPYC)"}, {"method": "HSE06+D3, among a few collinear orders from r²SCAN's search", "program": "our DFT code", "values": {"magnetic order": "antiferromagnetic"}, "volume_above_measured_percent": -2.1, "vCPU_hours": 20, "longest_run": "Our DFT code, HSE06+D3 single point (56 atoms, 12 k-points, spin-polarised): 16 min on 32 vCPUs (Intel Xeon)"}, {"method": "HSE06, among a few collinear orders from r²SCAN's search", "program": "our DFT code", "values": {"magnetic order": "antiferromagnetic"}, "volume_above_measured_percent": 0.8, "vCPU_hours": 11, "longest_run": "Our DFT code, HSE06 single point (28 atoms, 24 k-points, spin-polarised): 4.9 min on 16 vCPUs (Intel Xeon)"}, {"method": "HSEsol, among a few collinear orders from r²SCAN's search", "program": "our DFT code", "values": {"magnetic order": "antiferromagnetic"}, "volume_above_measured_percent": -2.6, "vCPU_hours": 39, "longest_run": "Our DFT code, HSEsol relaxation (56 atoms, 12 k-points, spin-polarised, 7 steps): 26 min on 32 vCPUs (AMD EPYC)"}, {"method": "PBE0, among a few collinear orders from r²SCAN's search", "program": "our DFT code", "values": {"magnetic order": "antiferromagnetic"}, "volume_above_measured_percent": 0.8, "vCPU_hours": 15, "longest_run": "Our DFT code, PBE0 relaxation (28 atoms, 24 k-points, spin-polarised, 5 steps): 7.3 min on 16 vCPUs (AMD EPYC)"}, {"method": "r²SCAN0, among a few collinear orders from r²SCAN's search", "program": "our DFT code", "values": {"magnetic order": "antiferromagnetic"}, "volume_above_measured_percent": -1.1, "vCPU_hours": 14, "longest_run": "Our DFT code, r²SCAN0 single point (56 atoms, 12 k-points, spin-polarised): 7.5 min on 32 vCPUs (AMD EPYC)"}, {"method": "r²SCANh, among a few collinear orders from r²SCAN's search", "program": "our DFT code", "values": {"magnetic order": "antiferromagnetic"}, "volume_above_measured_percent": -0.3, "vCPU_hours": 13, "longest_run": "Our DFT code, r²SCANh relaxation (28 atoms, 24 k-points, spin-polarised, 5 steps): 6.8 min on 16 vCPUs (AMD EPYC)"}]}, "without_a_value": [{"methods": ["OFR2 in VASP"], "why": "Our set-up doesn't run it."}]}